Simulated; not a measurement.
{"formula": "Ba2YCu3O7", "space_group": "Pmmm", "property": "cell", "units": {"volume": "Å³ per atom", "a": "Å", "b": "Å", "c": "Å"}, "notes": ["The measured volume is a single paper's, mostly at room temperature, and other papers' can differ from it by 1 or 2%.", "A calculated cell leaves out zero-point and thermal expansion, unless its method names them.", "The starting structure is a measured one from the Crystallography Open Database, with 13 atoms in the primitive cell.", "The ground states with a U are in r²SCAN+U (U = 3 eV on Cu).", "Each ground state has the lowest of a few collinear magnetic orders, which needn't be the real crystal's.", "A method without structure_from relaxed the crystal itself. Its time sums all of its runs on this crystal, with any search of magnetic orders. A method with structure_from starts from that ground state, whose runs its time leaves out, and so does one with relaxed_again_from, which then relaxes the crystal by its own method. Runs on elements and free atoms, which many crystals share, are mostly left out too. Machines differ, so like runs' times can differ severalfold. K-points are counted before symmetry."], "notes_on_several_methods": [{"methods": ["LAK", "MS2", "r²SCAN", "r²SCAN+D3", "r²SCAN+D4", "r²SCAN+rVV10", "SCAN", "r²SCAN, at 300 K with vibrations"], "note": "The ground state's runs didn't search the filling of the open d or f shell, so a state of lower energy, perhaps with a gap, may have been missed."}], "measured": [{"quantity": "volume", "value": 13.25, "conditions": "at an unlisted temperature", "source": "Capponi et al., Europhysics Letters (EPL), 1987; COD 1001455"}, {"quantity": "a", "value": 3.814, "conditions": "at an unlisted temperature", "source": "Capponi et al., Europhysics Letters (EPL), 1987; COD 1001455"}, {"quantity": "b", "value": 3.881, "conditions": "at an unlisted temperature", "source": "Capponi et al., Europhysics Letters (EPL), 1987; COD 1001455"}, {"quantity": "c", "value": 11.639, "conditions": "at an unlisted temperature", "source": "Capponi et al., Europhysics Letters (EPL), 1987; COD 1001455"}], "calculated": {"the local density approximation": [{"method": "LDA", "program": "our DFT code", "values": {"volume": 12.48, "a": 3.75, "b": 3.815, "c": 11.336}, "minus_measured": {"volume": -0.77, "a": -0.064, "b": -0.066, "c": -0.303}, "volume_above_measured_percent": -5.9, "magnetic_order": "none", "vCPU_hours": 0.5, "longest_run": "Our DFT code, LDA single point (26 atoms, 64 k-points, spin-polarised, light settings): 39 s on 4 vCPUs (AMD EPYC)"}], "GGAs": [{"method": "BLYP", "program": "our DFT code", "values": {"volume": 14.29, "a": 3.862, "b": 3.963, "c": 12.132}, "minus_measured": {"volume": 1.04, "a": 0.048, "b": 0.082, "c": 0.493}, "volume_above_measured_percent": 7.8, "magnetic_order": "none", "vCPU_hours": 0.61, "longest_run": "Our DFT code, BLYP single point (26 atoms, 48 k-points, spin-polarised, light settings): 36 s on 4 vCPUs (Intel Xeon)"}, {"method": "PBE", "program": "our DFT code", "values": {"volume": 13.61, "a": 3.827, "b": 3.92, "c": 11.793}, "minus_measured": {"volume": 0.36, "a": 0.013, "b": 0.039, "c": 0.154}, "volume_above_measured_percent": 2.7, "magnetic_order": "none", "vCPU_hours": 0.48, "longest_run": "Our DFT code, PBE single point (26 atoms, 48 k-points, spin-polarised, light settings): 39 s on 4 vCPUs (Intel Xeon)"}, {"method": "PBEsol", "program": "our DFT code", "values": {"volume": 12.92, "a": 3.786, "b": 3.859, "c": 11.5}, "minus_measured": {"volume": -0.33, "a": -0.028, "b": -0.022, "c": -0.139}, "volume_above_measured_percent": -2.5, "magnetic_order": "none", "vCPU_hours": 0.53, "longest_run": "Our DFT code, PBEsol single point (26 atoms, 64 k-points, spin-polarised, light settings): 41 s on 4 vCPUs (Intel Xeon)"}, {"method": "revPBE", "program": "our DFT code", "values": {"volume": 14.01, "a": 3.853, "b": 3.944, "c": 11.986}, "minus_measured": {"volume": 0.76, "a": 0.039, "b": 0.063, "c": 0.347}, "volume_above_measured_percent": 5.7, "magnetic_order": "none", "vCPU_hours": 0.65, "longest_run": "Our DFT code, revPBE single point (26 atoms, 48 k-points, spin-polarised, light settings): 46 s on 4 vCPUs (AMD EPYC)"}, {"method": "RPBE", "program": "our DFT code", "values": {"volume": 14.17, "a": 3.856, "b": 3.961, "c": 12.059}, "minus_measured": {"volume": 0.92, "a": 0.042, "b": 0.08, "c": 0.42}, "volume_above_measured_percent": 6.9, "magnetic_order": "none", "vCPU_hours": 0.5, "longest_run": "Our DFT code, RPBE single point (26 atoms, 48 k-points, spin-polarised, light settings): 35 s on 4 vCPUs (AMD EPYC)"}, {"method": "PBEsol, at 300 K with vibrations, on the crystal relaxed again in that", "program": "Our DFT code; the learned potential PET-OMAD; the learned potential PET-MAD; the learned potential PET-OMat", "relaxed_again_from": "r²SCAN+U", "calculation": "quasi-harmonic phonons", "notes": ["Learned potentials only chose its wavevectors and screened its stability.", "Those differ slightly, which adds to the error of any difference between the runs, and can by itself fail a check."], "values": {"volume": 13.15}, "details": {"volume": "and 12.92 without them"}, "minus_measured": {"volume": -0.1}, "vCPU_hours": 16, "longest_run": "Our DFT code, PBEsol single point (52 atoms, 48 k-points): 2.1 min on 16 vCPUs (Intel Xeon)"}], "GGAs with dispersion forces": [{"method": "BEEF-vdW", "program": "VASP 6.6.1", "values": {"volume": 13.89, "a": 3.837, "b": 3.96, "c": 11.887}, "minus_measured": {"volume": 0.64, "a": 0.023, "b": 0.079, "c": 0.248}, "volume_above_measured_percent": 4.8, "magnetic_order": "none"}, {"method": "optB86b-vdW", "program": "VASP 6.6.1", "values": {"volume": 13.24, "a": 3.808, "b": 3.898, "c": 11.595}, "minus_measured": {"volume": -0.01, "a": -0.006, "b": 0.017, "c": -0.044}, "volume_above_measured_percent": -0.1, "magnetic_order": "none"}, {"method": "PBE+D3", "program": "our DFT code", "values": {"volume": 13.24, "a": 3.804, "b": 3.896, "c": 11.616}, "minus_measured": {"volume": -0.01, "a": -0.01, "b": 0.015, "c": -0.023}, "volume_above_measured_percent": -0.1, "magnetic_order": "none", "vCPU_hours": 0.56, "longest_run": "Our DFT code, PBE+D3 single point (26 atoms, 64 k-points, spin-polarised, light settings): 47 s on 4 vCPUs (Intel Xeon)"}, {"method": "rev-vdW-DF2", "program": "VASP 6.6.1", "values": {"volume": 13.29, "a": 3.804, "b": 3.907, "c": 11.628}, "minus_measured": {"volume": 0.04, "a": -0.01, "b": 0.026, "c": -0.011}, "volume_above_measured_percent": 0.3, "magnetic_order": "none"}, {"method": "revPBE+D3", "program": "our DFT code", "values": {"volume": 13.27, "a": 3.806, "b": 3.903, "c": 11.611}, "minus_measured": {"volume": 0.02, "a": -0.008, "b": 0.022, "c": -0.028}, "volume_above_measured_percent": 0.1, "magnetic_order": "none", "vCPU_hours": 0.65, "longest_run": "Our DFT code, revPBE+D3 single point (26 atoms, 64 k-points, spin-polarised, light settings): 47 s on 4 vCPUs (AMD EPYC)"}, {"method": "rVV10", "program": "VASP 6.6.1", "values": {"volume": 13.75, "a": 3.841, "b": 3.948, "c": 11.782}, "minus_measured": {"volume": 0.5, "a": 0.027, "b": 0.067, "c": 0.143}, "volume_above_measured_percent": 3.7, "magnetic_order": "none"}, {"method": "vdW-DF-cx", "program": "VASP 6.6.1", "values": {"volume": 13.06, "a": 3.797, "b": 3.881, "c": 11.518}, "minus_measured": {"volume": -0.19, "a": -0.017, "b": 0.0, "c": -0.121}, "volume_above_measured_percent": -1.5, "magnetic_order": "none"}, {"method": "vdW-DF2", "program": "VASP 6.6.1", "values": {"volume": 14.55, "a": 3.888, "b": 4.018, "c": 12.108}, "minus_measured": {"volume": 1.3, "a": 0.074, "b": 0.137, "c": 0.469}, "volume_above_measured_percent": 9.8, "magnetic_order": "none"}, {"method": "vdW-DF3-opt2", "program": "VASP 6.6.1", "values": {"volume": 13.22, "a": 3.806, "b": 3.895, "c": 11.593}, "minus_measured": {"volume": -0.03, "a": -0.008, "b": 0.014, "c": -0.046}, "volume_above_measured_percent": -0.3, "magnetic_order": "none"}], "meta-GGAs": [{"method": "LAK", "program": "VASP 6.6.1", "values": {"volume": 13.82, "a": 3.864, "b": 3.918, "c": 11.865}, "minus_measured": {"volume": 0.57, "a": 0.05, "b": 0.037, "c": 0.226}, "volume_above_measured_percent": 4.3, "magnetic_order": "antiferromagnetic"}, {"method": "MS2", "program": "VASP 6.6.1", "notes": ["In our tests on magnetic metals, MS2's runs in VASP on one structure settled in states up to 0.17 eV per atom apart."], "values": {"volume": 13.22, "a": 3.822, "b": 3.867, "c": 11.622}, "minus_measured": {"volume": -0.03, "a": 0.008, "b": -0.014, "c": -0.017}, "volume_above_measured_percent": -0.3, "magnetic_order": "antiferromagnetic"}, {"method": "revTPSS", "program": "VASP 6.6.1", "values": {"volume": 13.19, "a": 3.814, "b": 3.893, "c": 11.547}, "minus_measured": {"volume": -0.06, "a": 0.0, "b": 0.012, "c": -0.092}, "volume_above_measured_percent": -0.5, "magnetic_order": "none"}, {"method": "r²SCAN", "program": "our DFT code", "values": {"volume": 13.23, "a": 3.82, "b": 3.868, "c": 11.638}, "minus_measured": {"volume": -0.02, "a": 0.006, "b": -0.013, "c": -0.001}, "volume_above_measured_percent": -0.2, "magnetic_order": "antiferromagnetic", "vCPU_hours": 2.2, "longest_run": "Our DFT code, r²SCAN single point (13 atoms, 486 k-points, spin-polarised): 1.7 min on 16 vCPUs (AMD EPYC)"}, {"method": "r²SCAN", "program": "VASP 6.6.1", "values": {"volume": 13.24, "a": 3.82, "b": 3.871, "c": 11.637}, "minus_measured": {"volume": -0.01, "a": 0.006, "b": -0.01, "c": -0.002}, "volume_above_measured_percent": -0.1, "magnetic_order": "antiferromagnetic"}, {"method": "r²SCAN+D3", "program": "our DFT code", "values": {"volume": 13.06, "a": 3.807, "b": 3.858, "c": 11.561}, "minus_measured": {"volume": -0.19, "a": -0.007, "b": -0.023, "c": -0.078}, "volume_above_measured_percent": -1.4, "magnetic_order": "antiferromagnetic", "vCPU_hours": 2.2, "longest_run": "Our DFT code, r²SCAN+D3 single point (13 atoms, 486 k-points, spin-polarised): 76 s on 16 vCPUs (AMD EPYC)"}, {"method": "r²SCAN+D4", "program": "our DFT code", "values": {"volume": 13.12, "a": 3.81, "b": 3.862, "c": 11.59}, "minus_measured": {"volume": -0.13, "a": -0.004, "b": -0.019, "c": -0.049}, "volume_above_measured_percent": -1.0, "magnetic_order": "antiferromagnetic", "vCPU_hours": 3.5, "longest_run": "Our DFT code, r²SCAN+D4 single point with band energies (26 atoms, 243 k-points, bands at 110 k-points, spin-polarised): 3.2 min on 16 vCPUs (AMD EPYC)"}, {"method": "r²SCAN+rVV10", "program": "our DFT code", "values": {"volume": 13.06, "a": 3.809, "b": 3.859, "c": 11.55}, "minus_measured": {"volume": -0.19, "a": -0.005, "b": -0.022, "c": -0.089}, "volume_above_measured_percent": -1.5, "magnetic_order": "antiferromagnetic", "vCPU_hours": 2.3, "longest_run": "Our DFT code, r²SCAN+rVV10 single point (26 atoms, 243 k-points, spin-polarised): 2.0 min on 16 vCPUs (AMD EPYC)"}, {"method": "SCAN", "program": "VASP 6.6.1", "values": {"volume": 13.17, "a": 3.82, "b": 3.86, "c": 11.616}, "minus_measured": {"volume": -0.08, "a": 0.006, "b": -0.021, "c": -0.023}, "volume_above_measured_percent": -0.6, "magnetic_order": "antiferromagnetic"}, {"method": "r²SCAN, at 300 K with vibrations", "program": "Our DFT code; the learned potential PET-OMat", "structure_from": "r²SCAN", "calculation": "quasi-harmonic phonons", "magnetic_order_of_its_ground_state": "antiferromagnetic", "notes": ["Learned potentials only chose its wavevectors and screened its stability."], "values": {"volume": 13.44}, "details": {"volume": "and 13.23 without them"}, "minus_measured": {"volume": 0.19}, "vCPU_hours": 117, "longest_run": "Our DFT code, r²SCAN single point (52 atoms, 48 k-points, spin-polarised): 24 min on 16 vCPUs (Intel Xeon)"}], "functionals with a Hubbard U": [{"method": "r²SCAN+U", "program": "our DFT code", "values": {"volume": 13.34, "a": 3.834, "b": 3.877, "c": 11.663}, "minus_measured": {"volume": 0.09, "a": 0.02, "b": -0.004, "c": 0.024}, "volume_above_measured_percent": 0.6, "magnetic_order": "antiferromagnetic", "vCPU_hours": 1.8, "H100_GPU_hours": 0.0065, "longest_run": "Our DFT code, r²SCAN+U relaxation (13 atoms, 486 k-points, spin-polarised, 4 steps): 2.7 min on 4 vCPUs (Intel Xeon)"}], "hybrid functionals": [{"method": "B3LYP", "program": "our DFT code", "values": {"volume": 13.9, "a": 3.864, "b": 3.894, "c": 12.011}, "minus_measured": {"volume": 0.65, "a": 0.05, "b": 0.013, "c": 0.372}, "volume_above_measured_percent": 4.9, "magnetic_order": "ferrimagnetic", "vCPU_hours": 917, "longest_run": "Our DFT code, B3LYP relaxation, unfinished (26 atoms, 64 k-points, spin-polarised): 10 h on 32 vCPUs (Intel Xeon)"}, {"method": "HSEsol", "program": "our DFT code", "values": {"volume": 12.9, "a": 3.8, "b": 3.816, "c": 11.562}, "minus_measured": {"volume": -0.35, "a": -0.014, "b": -0.065, "c": -0.077}, "volume_above_measured_percent": -2.7, "magnetic_order": "ferrimagnetic, undecided", "vCPU_hours": 1226, "longest_run": "Our DFT code, HSEsol relaxation, unfinished (26 atoms, 64 k-points, spin-polarised): 10 h on 32 vCPUs (AMD EPYC)"}, {"method": "r²SCAN0", "program": "our DFT code", "values": {"volume": 13.17, "a": 3.831, "b": 3.835, "c": 11.649}, "minus_measured": {"volume": -0.08, "a": 0.017, "b": -0.046, "c": 0.01}, "volume_above_measured_percent": -0.6, "magnetic_order": "ferrimagnetic", "vCPU_hours": 393, "longest_run": "Our DFT code, r²SCAN0 relaxation, unfinished (26 atoms, 64 k-points, spin-polarised): 10 h on 32 vCPUs (Intel Xeon)"}, {"method": "r²SCANh", "program": "our DFT code", "values": {"volume": 13.21, "a": 3.829, "b": 3.852, "c": 11.641}, "minus_measured": {"volume": -0.04, "a": 0.015, "b": -0.029, "c": 0.002}, "volume_above_measured_percent": -0.3, "magnetic_order": "antiferromagnetic, undecided", "vCPU_hours": 450, "longest_run": "Our DFT code, r²SCANh relaxation (26 atoms, 64 k-points, spin-polarised, 8 steps): 7.9 h on 32 vCPUs (AMD EPYC)"}]}, "without_a_value": [{"methods": ["AM05 in VASP"], "why": "Our set-up doesn't run it."}, {"methods": ["optB88-vdW in VASP"], "why": "Our set-up doesn't run it."}, {"methods": ["HSE06 in our DFT code", "HSE06+D3 in our DFT code", "PBE0 in our DFT code"], "why": "It gave no result. It was stopped before it finished."}, {"methods": ["OFR2 in VASP"], "why": "Our set-up doesn't run it."}, {"methods": ["r²SCAN-L in VASP"], "why": "Our set-up doesn't run it."}, {"methods": ["AFQMC on the volume"], "why": "Our set-up doesn't run it: As it's set up here, AFQMC walks closed shells at one k-point, so it takes only an insulator without moments, and this crystal isn't one."}]}